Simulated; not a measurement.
{"formula": "MnO", "space_group": "Fm-3m", "property": "cell", "units": {"volume": "Å³ per atom", "a": "Å"}, "notes": ["The measured volume is a single paper's, mostly at room temperature, and other papers' can differ from it by 1 or 2%.", "A calculated cell leaves out zero-point and thermal expansion, unless its method names them.", "The starting structure is a measured one from the Crystallography Open Database, with 2 atoms in the primitive cell.", "The ground states with a U are in r²SCAN+U (U = 1.7 eV on Mn) and PBE+U (U = 3.9 eV on Mn).", "Each ground state has the lowest of a few collinear magnetic orders, which needn't be the real crystal's.", "A method without structure_from relaxed the crystal itself. Its time sums all of its runs on this crystal, with any search of magnetic orders. A method with structure_from starts from that ground state, whose runs its time leaves out, and so does one with relaxed_again_from, which then relaxes the crystal by its own method. Runs on elements and free atoms, which many crystals share, are mostly left out too. Machines differ, so like runs' times can differ severalfold. K-points are counted before symmetry."], "caution": "Some of these results are doubtful; see the notes after them.", "measured": [{"quantity": "volume", "value": 10.98, "conditions": "at an unlisted temperature", "source": "Zhang, Physics and Chemistry of Minerals, 1999; COD 9006658"}, {"quantity": "a", "value": 4.446, "conditions": "at an unlisted temperature", "source": "Zhang, Physics and Chemistry of Minerals, 1999; COD 9006658"}], "calculated": {"learned potentials": [{"method": "PET-OMATPES (a learned potential that was trained on r²SCAN), at its own relaxed structure and not DFT's", "program": "UPET 0.3.1; MACE 0.3.16; ASE 3.30", "calculation": "a look by learned potentials", "values": {"volume": 10.97}, "minus_measured": {"volume": -0.01}, "vCPU_hours": 1.0, "longest_run": "The learned potentials MACE-MPA-0, PET-MAD, PET-OMat and PET-OMATPES, relaxation in each (42 atoms): 3.2 min on 4 vCPUs (AMD EPYC)"}], "the local density approximation": [{"method": "LDA", "program": "our DFT code", "values": {"volume": 9.9}, "minus_measured": {"volume": -1.08}, "volume_above_measured_percent": -9.9, "magnetic_order": "antiferromagnetic", "vCPU_hours": 0.24, "longest_run": "Our DFT code, LDA relaxation (8 atoms, 486 k-points, spin-polarised, 11 steps): 67 s on 4 vCPUs (Intel Xeon)"}], "GGAs": [{"method": "AM05", "program": "VASP 6.6.1", "values": {"volume": 10.42}, "minus_measured": {"volume": -0.56}, "volume_above_measured_percent": -5.1, "magnetic_order": "antiferromagnetic"}, {"method": "BLYP", "program": "our DFT code", "values": {"volume": 11.28, "a": 4.485}, "minus_measured": {"volume": 0.3, "a": 0.039}, "volume_above_measured_percent": 2.7, "magnetic_order": "antiferromagnetic", "vCPU_hours": 0.13, "longest_run": "Our DFT code, BLYP relaxation (4 atoms, 500 k-points, spin-polarised, 5 steps): 39 s on 4 vCPUs (Intel Xeon)"}, {"method": "PBE", "program": "VASP 6.6.1", "values": {"volume": 10.91}, "minus_measured": {"volume": -0.07}, "volume_above_measured_percent": -0.7, "magnetic_order": "antiferromagnetic"}, {"method": "PBE", "program": "our DFT code", "values": {"volume": 10.88}, "minus_measured": {"volume": -0.1}, "volume_above_measured_percent": -0.9, "magnetic_order": "antiferromagnetic", "vCPU_hours": 0.096, "longest_run": "Our DFT code, PBE relaxation (2 atoms, 16×16×16 k-mesh, spin-polarised, 5 steps): 24 s on 4 vCPUs (Intel Xeon)"}, {"method": "PBEsol", "program": "our DFT code", "values": {"volume": 10.38}, "minus_measured": {"volume": -0.6}, "volume_above_measured_percent": -5.5, "magnetic_order": "antiferromagnetic", "vCPU_hours": 0.14, "longest_run": "Our DFT code, PBEsol relaxation (2 atoms, 22×22×22 k-mesh, spin-polarised, 5 steps): 39 s on 4 vCPUs (Intel Xeon)"}, {"method": "PBEsol", "program": "VASP 6.6.1", "values": {"volume": 10.39}, "minus_measured": {"volume": -0.59}, "volume_above_measured_percent": -5.4, "magnetic_order": "antiferromagnetic"}, {"method": "revPBE", "program": "our DFT code", "values": {"volume": 11.2, "a": 4.475}, "minus_measured": {"volume": 0.22, "a": 0.029}, "volume_above_measured_percent": 2.0, "magnetic_order": "antiferromagnetic", "vCPU_hours": 0.072, "longest_run": "Our DFT code, revPBE relaxation (4 atoms, 500 k-points, spin-polarised, 5 steps): 11 s on 4 vCPUs (Intel Xeon)"}, {"method": "RPBE", "program": "our DFT code", "values": {"volume": 11.31, "a": 4.489}, "minus_measured": {"volume": 0.33, "a": 0.043}, "volume_above_measured_percent": 2.9, "magnetic_order": "antiferromagnetic", "vCPU_hours": 0.1, "longest_run": "Our DFT code, RPBE relaxation (4 atoms, 500 k-points, spin-polarised, 5 steps): 20 s on 4 vCPUs (Intel Xeon)"}, {"method": "PBEsol, at 300 K with vibrations, on the crystal relaxed again in that", "program": "Our DFT code; the learned potential PET-OMat", "relaxed_again_from": "r²SCAN+U", "calculation": "quasi-harmonic phonons", "magnetic_order_of_its_ground_state": "antiferromagnetic", "notes": ["Learned potentials only chose its wavevectors and screened its stability."], "values": {"volume": 10.52}, "details": {"volume": "and 10.38 without them"}, "minus_measured": {"volume": -0.46}, "vCPU_hours": 22, "longest_run": "Our DFT code, PBEsol single point (24 atoms, 224 k-points, spin-polarised): 3.5 min on 16 vCPUs (Intel Xeon)"}], "GGAs with dispersion forces": [{"method": "BEEF-vdW", "program": "VASP 6.6.1", "values": {"volume": 11.27, "a": 4.484}, "minus_measured": {"volume": 0.29, "a": 0.038}, "volume_above_measured_percent": 2.6, "magnetic_order": "antiferromagnetic"}, {"method": "optB86b-vdW", "program": "VASP 6.6.1", "values": {"volume": 10.64}, "minus_measured": {"volume": -0.34}, "volume_above_measured_percent": -3.2, "magnetic_order": "antiferromagnetic"}, {"method": "optB88-vdW", "program": "VASP 6.6.1", "values": {"volume": 10.76}, "minus_measured": {"volume": -0.22}, "volume_above_measured_percent": -2.1, "magnetic_order": "antiferromagnetic"}, {"method": "PBE+D3", "program": "our DFT code", "caution": "Some of these results are doubtful; see the notes after them.", "values": {"volume": 11.06, "a": 4.456}, "minus_measured": {"volume": 0.08, "a": 0.01}, "volume_above_measured_percent": 0.7, "magnetic_order": "antiferromagnetic", "vCPU_hours": 0.24, "longest_run": "Our DFT code, PBE+D3 relaxation (2 atoms, 16×16×16 k-mesh, spin-polarised, 24 steps): 1.8 min on 4 vCPUs (Intel Xeon)"}, {"method": "rev-vdW-DF2", "program": "VASP 6.6.1", "values": {"volume": 10.63}, "minus_measured": {"volume": -0.35}, "volume_above_measured_percent": -3.2, "magnetic_order": "antiferromagnetic"}, {"method": "revPBE+D3", "program": "our DFT code", "caution": "Some of these results are doubtful; see the notes after them.", "values": {"volume": 11.06, "a": 4.457}, "minus_measured": {"volume": 0.08, "a": 0.011}, "volume_above_measured_percent": 0.7, "magnetic_order": "antiferromagnetic", "vCPU_hours": 0.15, "longest_run": "Our DFT code, revPBE+D3 relaxation (2 atoms, 21×21×21 k-mesh, spin-polarised, 2 steps): 29 s on 4 vCPUs (Intel Xeon)"}, {"method": "rVV10", "program": "VASP 6.6.1", "values": {"volume": 10.99}, "minus_measured": {"volume": 0.01}, "volume_above_measured_percent": 0.0, "magnetic_order": "antiferromagnetic"}, {"method": "vdW-DF-cx", "program": "VASP 6.6.1", "values": {"volume": 10.53}, "minus_measured": {"volume": -0.45}, "volume_above_measured_percent": -4.2, "magnetic_order": "antiferromagnetic"}, {"method": "vdW-DF2", "program": "VASP 6.6.1", "values": {"volume": 11.55, "a": 4.521}, "minus_measured": {"volume": 0.57, "a": 0.075}, "volume_above_measured_percent": 5.1, "magnetic_order": "antiferromagnetic"}, {"method": "vdW-DF3-opt2", "program": "VASP 6.6.1", "values": {"volume": 10.59}, "minus_measured": {"volume": -0.39}, "volume_above_measured_percent": -3.6, "magnetic_order": "antiferromagnetic"}], "meta-GGAs": [{"method": "LAK", "program": "VASP 6.6.1", "values": {"volume": 11.1, "a": 4.462}, "minus_measured": {"volume": 0.12, "a": 0.016}, "volume_above_measured_percent": 1.1, "magnetic_order": "antiferromagnetic"}, {"method": "MS2", "program": "VASP 6.6.1", "values": {"volume": 10.71, "a": 4.408}, "minus_measured": {"volume": -0.27, "a": -0.038}, "volume_above_measured_percent": -2.5, "magnetic_order": "antiferromagnetic"}, {"method": "revTPSS", "program": "VASP 6.6.1", "values": {"volume": 10.67}, "minus_measured": {"volume": -0.31}, "volume_above_measured_percent": -2.9, "magnetic_order": "antiferromagnetic"}, {"method": "r²SCAN", "program": "our DFT code", "values": {"volume": 10.75, "a": 4.414}, "minus_measured": {"volume": -0.23, "a": -0.032}, "volume_above_measured_percent": -2.2, "magnetic_order": "antiferromagnetic", "vCPU_hours": 0.15, "longest_run": "Our DFT code, r²SCAN relaxation (2 atoms, 16×16×16 k-mesh, spin-polarised, 4 steps): 44 s on 4 vCPUs (Intel Xeon)"}, {"method": "r²SCAN", "program": "VASP 6.6.1", "values": {"volume": 10.76, "a": 4.415}, "minus_measured": {"volume": -0.22, "a": -0.031}, "volume_above_measured_percent": -2.1, "magnetic_order": "antiferromagnetic"}, {"method": "r²SCAN", "program": "ABINIT 10.8.3", "values": {"volume": 10.77, "a": 4.416}, "minus_measured": {"volume": -0.21, "a": -0.03}, "volume_above_measured_percent": -2.0, "magnetic_order": "antiferromagnetic"}, {"method": "r²SCAN+D4", "program": "our DFT code", "values": {"volume": 10.67, "a": 4.403}, "minus_measured": {"volume": -0.31, "a": -0.043}, "volume_above_measured_percent": -2.9, "magnetic_order": "antiferromagnetic", "vCPU_hours": 0.21, "longest_run": "Our DFT code, r²SCAN+D4 single point (8 atoms, 256 k-points, spin-polarised, light settings): 35 s on 4 vCPUs (Intel Xeon)"}, {"method": "r²SCAN+rVV10", "program": "our DFT code", "values": {"volume": 10.64, "a": 4.399}, "minus_measured": {"volume": -0.34, "a": -0.047}, "volume_above_measured_percent": -3.1, "magnetic_order": "antiferromagnetic", "vCPU_hours": 0.23, "longest_run": "Our DFT code, r²SCAN+rVV10 relaxation (2 atoms, 16×16×16 k-mesh, spin-polarised, 4 steps): 49 s on 4 vCPUs (Intel Xeon)"}, {"method": "SCAN", "program": "VASP 6.6.1", "values": {"volume": 10.71, "a": 4.408}, "minus_measured": {"volume": -0.27, "a": -0.038}, "volume_above_measured_percent": -2.5, "magnetic_order": "antiferromagnetic"}], "functionals with a Hubbard U": [{"method": "PBE+U", "program": "our DFT code", "values": {"volume": 11.46, "a": 4.51}, "minus_measured": {"volume": 0.48, "a": 0.064}, "volume_above_measured_percent": 4.4, "magnetic_order": "antiferromagnetic", "vCPU_hours": 0.17, "longest_run": "Our DFT code, PBE+U relaxation (2 atoms, 21×21×21 k-mesh, spin-polarised, 3 steps): 42 s on 4 vCPUs (Intel Xeon)"}, {"method": "r²SCAN+U", "program": "our DFT code", "values": {"volume": 10.96, "a": 4.442}, "minus_measured": {"volume": -0.02, "a": -0.004}, "volume_above_measured_percent": -0.3, "magnetic_order": "antiferromagnetic", "vCPU_hours": 0.076, "longest_run": "Our DFT code, r²SCAN+U single point with band energies (4 atoms, 864 k-points, bands at 150 k-points, spin-polarised): 8 s on 4 vCPUs (Intel Xeon)"}, {"method": "r²SCAN+U, at 300 K with vibrations", "program": "Our DFT code; the learned potential PET-OMat", "structure_from": "r²SCAN+U", "calculation": "quasi-harmonic phonons", "magnetic_order_of_its_ground_state": "antiferromagnetic", "notes": ["Learned potentials only chose its wavevectors and screened its stability."], "values": {"volume": 11.11}, "details": {"volume": "and 10.96 without them"}, "minus_measured": {"volume": 0.13}, "vCPU_hours": 5.4, "longest_run": "Our DFT code, r²SCAN+U single point (16 atoms, 144 k-points, spin-polarised): 1.8 min on 16 vCPUs (Intel Xeon)"}], "hybrid functionals": [{"method": "B3LYP", "program": "our DFT code", "values": {"volume": 11.14, "a": 4.467}, "minus_measured": {"volume": 0.16, "a": 0.021}, "volume_above_measured_percent": 1.4, "magnetic_order": "antiferromagnetic", "vCPU_hours": 1.3, "longest_run": "Our DFT code, B3LYP relaxation (2 atoms, 6×6×6 k-mesh, spin-polarised, 4 steps): 1.9 min on 16 vCPUs (Intel Xeon)"}, {"method": "HSE06", "program": "our DFT code", "values": {"volume": 10.85, "a": 4.428}, "minus_measured": {"volume": -0.13, "a": -0.018}, "volume_above_measured_percent": -1.2, "magnetic_order": "antiferromagnetic", "vCPU_hours": 1.1, "longest_run": "Our DFT code, HSE06 relaxation (4 atoms, 108 k-points, spin-polarised, 4 steps): 1.7 min on 16 vCPUs (Intel Xeon)"}, {"method": "HSEsol", "program": "our DFT code", "values": {"volume": 10.54, "a": 4.385}, "minus_measured": {"volume": -0.44, "a": -0.061}, "volume_above_measured_percent": -4.1, "magnetic_order": "antiferromagnetic", "vCPU_hours": 0.91, "longest_run": "Our DFT code, HSEsol single point (4 atoms, 108 k-points, spin-polarised): 51 s on 16 vCPUs (Intel Xeon)"}, {"method": "PBE0", "program": "our DFT code", "values": {"volume": 10.86, "a": 4.429}, "minus_measured": {"volume": -0.12, "a": -0.017}, "volume_above_measured_percent": -1.1, "magnetic_order": "antiferromagnetic", "vCPU_hours": 0.56, "longest_run": "Our DFT code, r²SCAN relaxation (2 atoms, 16×16×16 k-mesh, spin-polarised, 4 steps): 44 s on 4 vCPUs (Intel Xeon)"}, {"method": "r²SCAN0", "program": "our DFT code", "values": {"volume": 10.75, "a": 4.414}, "minus_measured": {"volume": -0.23, "a": -0.032}, "volume_above_measured_percent": -2.2, "magnetic_order": "antiferromagnetic", "vCPU_hours": 0.9, "longest_run": "Our DFT code, r²SCAN0 single point with band energies (4 atoms, 196 k-points, bands at 4 k-points, spin-polarised): 57 s on 16 vCPUs (Intel Xeon)"}, {"method": "r²SCANh", "program": "our DFT code", "values": {"volume": 10.76, "a": 4.415}, "minus_measured": {"volume": -0.22, "a": -0.031}, "volume_above_measured_percent": -2.1, "magnetic_order": "antiferromagnetic", "vCPU_hours": 1.3, "longest_run": "Our DFT code, r²SCANh single point with band energies (4 atoms, 196 k-points, bands at 4 k-points, spin-polarised): 2.7 min on 16 vCPUs (Intel Xeon)"}]}, "without_a_value": [{"methods": ["r²SCAN-L in VASP"], "why": "Our set-up doesn't run it."}, {"methods": ["OFR2 in VASP"], "why": "Our set-up doesn't run it."}, {"methods": ["AFQMC on the volume"], "why": "Our set-up doesn't run it: As it's set up here, AFQMC walks closed shells at one k-point, so it takes only an insulator without moments, and this crystal isn't one."}], "notes_on_the_results": {"notes_on_several_methods": [{"methods": ["LDA", "AM05", "PBE", "PBEsol", "optB86b-vdW", "optB88-vdW", "rev-vdW-DF2", "rVV10", "vdW-DF-cx", "vdW-DF3-opt2", "revTPSS"], "note": "Its relaxed structure has space group R-3m."}, {"methods": ["PBE+D3", "revPBE+D3", "r²SCAN+D3", "HSE06+D3"], "note": "D3's coefficients change steeply with this crystal's size, which may have given it a false cell, energy, modulus or magnetic order."}]}}